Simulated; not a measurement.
{"formula": "TeO2", "space_group": "P4_12_12", "property": "cell", "units": {"volume": "Å³ per atom", "a": "Å", "c": "Å"}, "notes": ["The measured volume is a single paper's, mostly at room temperature, and other papers' can differ from it by 1 or 2%.", "A calculated cell leaves out zero-point and thermal expansion, unless its method names them.", "The starting structure is a measured one from the Crystallography Open Database, with 12 atoms in the primitive cell.", "A method without structure_from relaxed the crystal itself. Its time sums all of its runs on this crystal, with any search of magnetic orders. A method with structure_from starts from that ground state, whose runs its time leaves out, and so does one with relaxed_again_from, which then relaxes the crystal by its own method. Runs on elements and free atoms, which many crystals share, are mostly left out too. Machines differ, so like runs' times can differ severalfold. K-points are counted before symmetry."], "measured": [{"quantity": "volume", "value": 14.66, "conditions": "at an unlisted temperature", "source": "Journal of Physics C 21, 4611, 1988; COD 1530871"}, {"quantity": "a", "value": 4.808, "conditions": "at an unlisted temperature", "source": "Journal of Physics C 21, 4611, 1988; COD 1530871"}, {"quantity": "c", "value": 7.612, "conditions": "at an unlisted temperature", "source": "Journal of Physics C 21, 4611, 1988; COD 1530871"}], "calculated": {"the local density approximation": [{"method": "LDA", "program": "our DFT code", "values": {"volume": 13.82, "a": 4.743, "c": 7.374}, "minus_measured": {"volume": -0.84, "a": -0.065, "c": -0.238}, "volume_above_measured_percent": -5.7, "vCPU_hours": 0.092, "longest_run": "Our DFT code, LDA relaxation (12 atoms, 75 k-points, 8 steps): 34 s on 4 vCPUs (Intel Xeon)"}], "GGAs": [{"method": "AM05", "program": "VASP 6.6.1", "values": {"volume": 15.02, "a": 4.893, "c": 7.526}, "minus_measured": {"volume": 0.36, "a": 0.085, "c": -0.086}, "volume_above_measured_percent": 2.4}, {"method": "BLYP", "program": "our DFT code", "values": {"volume": 17.28, "a": 5.152, "c": 7.812}, "minus_measured": {"volume": 2.62, "a": 0.344, "c": 0.2}, "volume_above_measured_percent": 17.8, "vCPU_hours": 0.069, "longest_run": "Our DFT code, BLYP relaxation (12 atoms, 75 k-points, 10 steps): 26 s on 4 vCPUs (AMD EPYC)"}, {"method": "PBE", "program": "VASP 6.6.1", "values": {"volume": 15.85, "a": 4.988, "c": 7.646}, "minus_measured": {"volume": 1.19, "a": 0.18, "c": 0.034}, "volume_above_measured_percent": 8.1}, {"method": "PBE", "program": "our DFT code", "values": {"volume": 15.93, "a": 4.997, "c": 7.654}, "minus_measured": {"volume": 1.27, "a": 0.189, "c": 0.042}, "volume_above_measured_percent": 8.6, "vCPU_hours": 0.047, "longest_run": "Our DFT code, PBE single point with band energies (12 atoms, 75 k-points, bands at 60 k-points): 9 s on 4 vCPUs (AMD EPYC)"}, {"method": "PBEsol", "program": "our DFT code", "values": {"volume": 14.57, "a": 4.837, "c": 7.47}, "minus_measured": {"volume": -0.09, "a": 0.029, "c": -0.142}, "volume_above_measured_percent": -0.7, "vCPU_hours": 0.046, "longest_run": "Our DFT code, PBEsol single point with band energies (12 atoms, 75 k-points, bands at 60 k-points): 8 s on 4 vCPUs (AMD EPYC)"}, {"method": "PBEsol", "program": "VASP 6.6.1", "values": {"volume": 14.51, "a": 4.831, "c": 7.461}, "minus_measured": {"volume": -0.15, "a": 0.023, "c": -0.151}, "volume_above_measured_percent": -1.1}, {"method": "revPBE", "program": "our DFT code", "values": {"volume": 17.33, "a": 5.144, "c": 7.86}, "minus_measured": {"volume": 2.67, "a": 0.336, "c": 0.248}, "volume_above_measured_percent": 18.2, "vCPU_hours": 0.083, "longest_run": "Our DFT code, revPBE relaxation (12 atoms, 75 k-points, 13 steps): 41 s on 4 vCPUs (AMD EPYC)"}, {"method": "RPBE", "program": "our DFT code", "values": {"volume": 17.91, "a": 5.195, "c": 7.963}, "minus_measured": {"volume": 3.25, "a": 0.387, "c": 0.351}, "volume_above_measured_percent": 22.1, "vCPU_hours": 0.079, "longest_run": "Our DFT code, RPBE relaxation (12 atoms, 75 k-points, 11 steps): 30 s on 4 vCPUs (AMD EPYC)"}], "GGAs with dispersion forces": [{"method": "BEEF-vdW", "program": "VASP 6.6.1", "values": {"volume": 16.2, "a": 5.019, "c": 7.715}, "minus_measured": {"volume": 1.54, "a": 0.211, "c": 0.103}, "volume_above_measured_percent": 10.5}, {"method": "optB86b-vdW", "program": "VASP 6.6.1", "values": {"volume": 14.68, "a": 4.838, "c": 7.528}, "minus_measured": {"volume": 0.02, "a": 0.03, "c": -0.084}, "volume_above_measured_percent": 0.1}, {"method": "optB88-vdW", "program": "VASP 6.6.1", "values": {"volume": 14.94, "a": 4.871, "c": 7.556}, "minus_measured": {"volume": 0.28, "a": 0.063, "c": -0.056}, "volume_above_measured_percent": 1.9}, {"method": "PBE+D3", "program": "our DFT code", "values": {"volume": 14.86, "a": 4.865, "c": 7.536}, "minus_measured": {"volume": 0.2, "a": 0.057, "c": -0.076}, "volume_above_measured_percent": 1.4, "vCPU_hours": 0.072, "longest_run": "Our DFT code, PBE+D3 single point with band energies (12 atoms, 75 k-points, bands at 60 k-points): 19 s on 4 vCPUs (Intel Xeon)"}, {"method": "rev-vdW-DF2", "program": "VASP 6.6.1", "values": {"volume": 14.76, "a": 4.849, "c": 7.534}, "minus_measured": {"volume": 0.1, "a": 0.041, "c": -0.078}, "volume_above_measured_percent": 0.7}, {"method": "revPBE+D3", "program": "our DFT code", "values": {"volume": 14.72, "a": 4.838, "c": 7.546}, "minus_measured": {"volume": 0.06, "a": 0.03, "c": -0.066}, "volume_above_measured_percent": 0.4, "vCPU_hours": 0.086, "longest_run": "Our DFT code, revPBE+D3 relaxation (12 atoms, 75 k-points, 7 steps): 31 s on 4 vCPUs (Intel Xeon)"}, {"method": "rVV10", "program": "VASP 6.6.1", "values": {"volume": 15.3, "a": 4.918, "c": 7.59}, "minus_measured": {"volume": 0.64, "a": 0.11, "c": -0.022}, "volume_above_measured_percent": 4.3}, {"method": "vdW-DF-cx", "program": "VASP 6.6.1", "values": {"volume": 14.44, "a": 4.813, "c": 7.482}, "minus_measured": {"volume": -0.22, "a": 0.005, "c": -0.13}, "volume_above_measured_percent": -1.5}, {"method": "vdW-DF2", "program": "VASP 6.6.1", "values": {"volume": 16.55, "a": 5.066, "c": 7.74}, "minus_measured": {"volume": 1.89, "a": 0.258, "c": 0.128}, "volume_above_measured_percent": 12.9}, {"method": "vdW-DF3-opt2", "program": "VASP 6.6.1", "values": {"volume": 14.61, "a": 4.833, "c": 7.507}, "minus_measured": {"volume": -0.05, "a": 0.025, "c": -0.105}, "volume_above_measured_percent": -0.4}], "meta-GGAs": [{"method": "LAK", "program": "VASP 6.6.1", "values": {"volume": 15.6, "a": 4.889, "c": 7.832}, "minus_measured": {"volume": 0.94, "a": 0.081, "c": 0.22}, "volume_above_measured_percent": 6.4}, {"method": "MS2", "program": "VASP 6.6.1", "values": {"volume": 14.87, "a": 4.839, "c": 7.62}, "minus_measured": {"volume": 0.21, "a": 0.031, "c": 0.008}, "volume_above_measured_percent": 1.4}, {"method": "revTPSS", "program": "VASP 6.6.1", "values": {"volume": 14.77, "a": 4.836, "c": 7.577}, "minus_measured": {"volume": 0.11, "a": 0.028, "c": -0.035}, "volume_above_measured_percent": 0.7}, {"method": "r²SCAN", "program": "our DFT code", "values": {"volume": 15.06, "a": 4.845, "c": 7.7}, "minus_measured": {"volume": 0.4, "a": 0.037, "c": 0.088}, "volume_above_measured_percent": 2.7, "vCPU_hours": 0.14, "longest_run": "Our DFT code, r²SCAN relaxation (12 atoms, 75 k-points, 5 steps): 32 s on 4 vCPUs (Intel Xeon)"}, {"method": "r²SCAN", "program": "VASP 6.6.1", "values": {"volume": 15.04, "a": 4.842, "c": 7.697}, "minus_measured": {"volume": 0.38, "a": 0.034, "c": 0.085}, "volume_above_measured_percent": 2.6}, {"method": "r²SCAN+D3", "program": "our DFT code", "values": {"volume": 14.68, "a": 4.802, "c": 7.639}, "minus_measured": {"volume": 0.02, "a": -0.006, "c": 0.027}, "volume_above_measured_percent": 0.1, "vCPU_hours": 0.11, "longest_run": "Our DFT code, r²SCAN+D3 single point (12 atoms, 75 k-points, spin-polarised): 30 s on 4 vCPUs (Intel Xeon)"}, {"method": "r²SCAN+D4", "program": "our DFT code", "values": {"volume": 14.72, "a": 4.806, "c": 7.646}, "minus_measured": {"volume": 0.06, "a": -0.002, "c": 0.034}, "volume_above_measured_percent": 0.4, "vCPU_hours": 0.1, "longest_run": "Our DFT code, r²SCAN+D4 relaxation (12 atoms, 75 k-points, 7 steps): 25 s on 4 vCPUs (Intel Xeon 6975P-C)"}, {"method": "r²SCAN+rVV10", "program": "our DFT code", "values": {"volume": 14.57, "a": 4.787, "c": 7.63}, "minus_measured": {"volume": -0.09, "a": -0.021, "c": 0.018}, "volume_above_measured_percent": -0.6, "vCPU_hours": 0.053, "longest_run": "Our DFT code, r²SCAN+rVV10 single point with band energies (12 atoms, 75 k-points, bands at 60 k-points): 10 s on 4 vCPUs (AMD EPYC)"}, {"method": "SCAN", "program": "VASP 6.6.1", "values": {"volume": 14.85, "a": 4.832, "c": 7.636}, "minus_measured": {"volume": 0.19, "a": 0.024, "c": 0.024}, "volume_above_measured_percent": 1.3}], "hybrid functionals": [{"method": "B3LYP", "program": "our DFT code", "values": {"volume": 16.37, "a": 5.009, "c": 7.829}, "minus_measured": {"volume": 1.71, "a": 0.201, "c": 0.217}, "volume_above_measured_percent": 11.6, "vCPU_hours": 0.74, "longest_run": "Our DFT code, B3LYP relaxation (12 atoms, 18 k-points, 9 steps): 1.9 min on 16 vCPUs (AMD EPYC)"}, {"method": "HSE06", "program": "our DFT code", "values": {"volume": 15.36, "a": 4.886, "c": 7.719}, "minus_measured": {"volume": 0.7, "a": 0.078, "c": 0.107}, "volume_above_measured_percent": 4.7, "vCPU_hours": 0.72, "longest_run": "Our DFT code, HSE06 relaxation (12 atoms, 18 k-points, 6 steps): 1.8 min on 16 vCPUs (Intel Xeon)"}, {"method": "HSE06", "program": "VASP 6.6.1", "values": {"volume": 15.17, "a": 4.868, "c": 7.683}, "minus_measured": {"volume": 0.51, "a": 0.06, "c": 0.071}, "volume_above_measured_percent": 3.5}, {"method": "HSE06+D3", "program": "our DFT code", "values": {"volume": 14.31, "a": 4.766, "c": 7.561}, "minus_measured": {"volume": -0.35, "a": -0.042, "c": -0.051}, "volume_above_measured_percent": -2.4, "vCPU_hours": 0.55, "longest_run": "Our DFT code, HSE06+D3 relaxation (12 atoms, 18 k-points, 6 steps): 61 s on 16 vCPUs (AMD EPYC)"}, {"method": "HSEsol", "program": "our DFT code", "values": {"volume": 14.43, "a": 4.785, "c": 7.562}, "minus_measured": {"volume": -0.23, "a": -0.023, "c": -0.05}, "volume_above_measured_percent": -1.6, "vCPU_hours": 0.4, "longest_run": "Our DFT code, HSEsol relaxation (12 atoms, 18 k-points, 6 steps): 41 s on 16 vCPUs (AMD EPYC)"}, {"method": "PBE0", "program": "our DFT code", "values": {"volume": 15.3, "a": 4.877, "c": 7.718}, "minus_measured": {"volume": 0.64, "a": 0.069, "c": 0.106}, "volume_above_measured_percent": 4.3, "vCPU_hours": 0.4, "longest_run": "Our DFT code, PBE0 relaxation (12 atoms, 18 k-points, 7 steps): 53 s on 16 vCPUs (Intel Xeon)"}, {"method": "r²SCAN0", "program": "our DFT code", "values": {"volume": 14.83, "a": 4.798, "c": 7.731}, "minus_measured": {"volume": 0.17, "a": -0.01, "c": 0.119}, "volume_above_measured_percent": 1.1, "vCPU_hours": 0.79, "longest_run": "Our DFT code, r²SCAN0 relaxation (12 atoms, 18 k-points, 6 steps): 2.2 min on 16 vCPUs (Intel Xeon)"}, {"method": "r²SCANh", "program": "our DFT code", "values": {"volume": 14.96, "a": 4.825, "c": 7.711}, "minus_measured": {"volume": 0.3, "a": 0.017, "c": 0.099}, "volume_above_measured_percent": 2.0, "vCPU_hours": 0.67, "longest_run": "Our DFT code, r²SCANh relaxation (12 atoms, 18 k-points, 5 steps): 98 s on 16 vCPUs (Intel Xeon)"}]}, "without_a_value": [{"methods": ["r²SCAN in ABINIT"]}, {"methods": ["r²SCAN-L in VASP"], "why": "Our set-up doesn't run it."}, {"methods": ["OFR2 in VASP"], "why": "Our set-up doesn't run it."}]}